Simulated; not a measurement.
{"formula": "C", "space_group": "Fd-3m", "property": "thermal expansion", "units": {"linear thermal expansion": "10⁻⁶/K"}, "notes": ["The starting structure is a measured one from the Crystallography Open Database, with 2 atoms in the primitive cell.", "A method without structure_from relaxed the crystal itself. Its time sums all of its runs on this crystal, with any search of magnetic orders. A method with structure_from starts from that ground state, whose runs its time leaves out, and so does one with relaxed_again_from, which then relaxes the crystal by its own method. Runs on elements and free atoms, which many crystals share, are mostly left out too. Machines differ, so like runs' times can differ severalfold. K-points are counted before symmetry."], "notes_on_several_methods": [{"methods": "all", "note": "This first-order formula was chosen here over the full quasi-harmonic one because it matched measured expansions better, and this crystal may have been among those compared."}], "measured": [{"quantity": "linear thermal expansion", "value": 1, "conditions": "at 293 K, from a compilation of the literature, on gem-quality diamond", "source": "assessed by Corruccini and Gniewek, NBS Monograph 29, 1961"}], "calculated": {"learned potentials": [{"method": "PET-MAD, quasi-harmonic to first order, on a structure that the potential relaxed and DFT didn't, at 300 K", "program": "the learned potential PET-MAD", "relaxed_again_from": "r²SCAN", "calculation": "quasi-harmonic phonons in a learned potential", "values": {"linear thermal expansion": 1.29}, "minus_measured": {"linear thermal expansion": 0.29}, "vCPU_hours": 0.061, "longest_run": "The learned potential PET-MAD, relaxation, and quasi-harmonic phonons in supercells (2-atom unit cell): 40 s on 4 vCPUs (AMD EPYC)"}, {"method": "PET-OMAD, quasi-harmonic to first order, on a structure that the potential relaxed and DFT didn't, at 300 K", "program": "the learned potential PET-OMAD", "relaxed_again_from": "r²SCAN", "calculation": "quasi-harmonic phonons in a learned potential", "values": {"linear thermal expansion": 1.48}, "minus_measured": {"linear thermal expansion": 0.48}, "vCPU_hours": 0.06, "longest_run": "The learned potential PET-OMAD, relaxation, and quasi-harmonic phonons in supercells (2-atom unit cell): 43 s on 4 vCPUs (AMD EPYC)"}, {"method": "PET-OMat, quasi-harmonic to first order, on a structure that the potential relaxed and DFT didn't, at 300 K", "program": "the learned potential PET-OMat", "relaxed_again_from": "r²SCAN", "calculation": "quasi-harmonic phonons in a learned potential", "values": {"linear thermal expansion": 1.13}, "minus_measured": {"linear thermal expansion": 0.13}, "vCPU_hours": 0.052, "longest_run": "The learned potential PET-OMat, relaxation, and quasi-harmonic phonons in supercells (2-atom unit cell): 40 s on 4 vCPUs (AMD EPYC)"}], "GGAs": [{"method": "PBEsol, quasi-harmonic to first order, at 300 K, on the crystal relaxed again in that", "program": "The DFT code; the learned potential PET-OMAD; the learned potential PET-MAD; the learned potential PET-OMat", "relaxed_again_from": "r²SCAN", "calculation": "quasi-harmonic phonons", "notes": ["Learned potentials only chose its wavevectors and screened its stability."], "caution": "Some of these results are doubtful; see the notes after them.", "values": {"linear thermal expansion": 1.1}, "minus_measured": {"linear thermal expansion": 0.1}, "vCPU_hours": 0.28, "longest_run": "PBEsol single point (8 atoms, 216 k-points): 14 s on 4 vCPUs (Intel Xeon)", "notes_on_the_results": {"notes": ["At 100 K these wavevectors give 0.0, which may be far off, since they stand poorly for the lowest modes."]}}], "meta-GGAs": [{"method": "r²SCAN, quasi-harmonic to first order, at 300 K", "program": "The DFT code; the learned potential PET-OMAD; the learned potential PET-MAD; the learned potential PET-OMat", "structure_from": "r²SCAN", "calculation": "quasi-harmonic phonons", "notes": ["Learned potentials only chose its wavevectors and screened its stability."], "caution": "Some of these results are doubtful; see the notes after them.", "values": {"linear thermal expansion": 1.1}, "minus_measured": {"linear thermal expansion": 0.1}, "vCPU_hours": 0.35, "longest_run": "r²SCAN single point (8 atoms, 216 k-points): 25 s on 4 vCPUs (Intel Xeon)", "notes_on_the_results": {"notes": ["At 100 K these wavevectors give 0.0, which may be far off, since they stand poorly for the lowest modes."]}}]}}